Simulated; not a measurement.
{"formula": "Fe2O3", "space_group": "R-3c", "property": "magnetic order and moments", "units": {"spin moment of Fe": "μB"}, "notes": ["A real order can be non-collinear, or repeat over a longer distance than any of the few arrangements that are calculated.", "An ordered moment that is measured by neutrons includes the orbital part, and in an antiferromagnet is lowered by zero-point fluctuations of the spins, while a calculated one is the spin within a sphere.", "An atom's calculated moment is the spin within a sphere whose radius is about 0.4 of its shortest bond. That isn't what is measured: in an ionic crystal it leaves out part of the ion's spin, a tenth in one test. So no difference from a measured moment is worked out.", "A calculated order is given here only by its sort, so an antiferromagnetic one may have another pattern than the measured one.", "The measured volume is a single paper's, mostly at room temperature, and other papers' can differ from it by 1 or 2%.", "A ground state's magnetic order is among collinear orders.", "A ground state's spin moment of Fe is of the spin within an atomic sphere.", "A hybrid's magnetic order is among a few collinear orders from r²SCAN's search.", "Where a quantity has two measured values, the differences are from the first that is of the same thing as the calculation.", "The starting structure is a measured one from the Crystallography Open Database, with 10 atoms in the primitive cell.", "The ground states with a U are in r²SCAN+U (U = 2.5 eV on Fe) and PBE+U (U = 3.5 eV on Fe).", "Each ground state has the lowest of a few collinear magnetic orders, which needn't be the real crystal's.", "A method without structure_from relaxed the crystal itself. Its time sums all of its runs on this crystal, with any search of magnetic orders. A method with structure_from starts from that ground state, whose runs its time leaves out, and so does one with relaxed_again_from, which then relaxes the crystal by its own method. Runs on elements and free atoms, which many crystals share, are mostly left out too. Machines differ, so like runs' times can differ severalfold. K-points are counted before symmetry."], "measured": [{"quantity": "magnetic order", "value": "antiferromagnetic", "source": "quoted by Parkinson, arXiv:1602.06774, 2016"}, {"quantity": "ordered moment of Fe", "value": 4.22, "source": "quoted by Dannegger et al., Physical Review B, 2023"}, {"quantity": "ordered moment of Fe", "value": 4.6, "source": "quoted by Parkinson, arXiv:1602.06774, 2016"}], "calculated": {"the local density approximation": [{"method": "LDA", "program": "our DFT code", "qualified_as": {"magnetic order": "undecided"}, "notes": ["The ground state's runs didn't search the filling of the open d or f shell, so a state of lower energy, perhaps with a gap, may have been missed."], "values": {"magnetic order": "antiferromagnetic", "spin moment of Fe": 0.94}, "volume_above_measured_percent": -19.0, "vCPU_hours": 1.6, "longest_run": "Our DFT code, LDA single point (20 atoms, 200 k-points, spin-polarised, light settings): 3.0 min on 4 vCPUs (Intel Xeon)"}], "GGAs": [{"method": "AM05", "program": "VASP 6.6.1", "qualified_as": {"magnetic order": "undecided"}, "values": {"magnetic order": "antiferromagnetic", "spin moment of Fe": 3.13}, "volume_above_measured_percent": -5.1}, {"method": "BLYP", "program": "our DFT code", "qualified_as": {"magnetic order": "undecided"}, "values": {"magnetic order": "antiferromagnetic", "spin moment of Fe": 3.32}, "volume_above_measured_percent": 3.1, "vCPU_hours": 1.2, "longest_run": "Our DFT code, BLYP relaxation (40 atoms, 108 k-points, spin-polarised, 10 steps): 77 s on 16 vCPUs (Intel Xeon)"}, {"method": "PBE", "program": "our DFT code", "qualified_as": {"magnetic order": "undecided"}, "values": {"magnetic order": "antiferromagnetic", "spin moment of Fe": 3.32}, "volume_above_measured_percent": -0.3, "vCPU_hours": 0.96, "longest_run": "Our DFT code, PBE relaxation (20 atoms, 210 k-points, spin-polarised, 7 steps): 35 s on 16 vCPUs (Intel Xeon)"}, {"method": "PBEsol", "program": "our DFT code", "qualified_as": {"magnetic order": "undecided"}, "values": {"magnetic order": "antiferromagnetic", "spin moment of Fe": 3.13}, "volume_above_measured_percent": -5.3, "vCPU_hours": 1.2, "longest_run": "Our DFT code, PBEsol single point (10 atoms, 6×6×6 k-mesh, spin-polarised, light settings): 57 s on 4 vCPUs (Intel Xeon)"}, {"method": "revPBE", "program": "our DFT code", "values": {"magnetic order": "antiferromagnetic", "spin moment of Fe": 3.4}, "volume_above_measured_percent": 2.4, "vCPU_hours": 1.0, "longest_run": "Our DFT code, revPBE single point (10 atoms, 6×6×6 k-mesh, spin-polarised, light settings): 1.7 min on 4 vCPUs (Intel Xeon)"}, {"method": "RPBE", "program": "our DFT code", "values": {"magnetic order": "antiferromagnetic", "spin moment of Fe": 3.43}, "volume_above_measured_percent": 3.4, "vCPU_hours": 0.97, "longest_run": "Our DFT code, RPBE single point (10 atoms, 6×6×6 k-mesh, spin-polarised, light settings): 1.7 min on 4 vCPUs (Intel Xeon)"}], "GGAs with dispersion forces": [{"method": "BEEF-vdW", "program": "VASP 6.6.1", "values": {"magnetic order": "antiferromagnetic", "spin moment of Fe": 3.46}, "volume_above_measured_percent": 2.3}, {"method": "optB86b-vdW", "program": "VASP 6.6.1", "qualified_as": {"magnetic order": "undecided"}, "values": {"magnetic order": "antiferromagnetic", "spin moment of Fe": 3.25}, "volume_above_measured_percent": -2.7}, {"method": "optB88-vdW", "program": "VASP 6.6.1", "qualified_as": {"magnetic order": "undecided"}, "values": {"magnetic order": "antiferromagnetic", "spin moment of Fe": 3.27}, "volume_above_measured_percent": -1.5}, {"method": "PBE+D3", "program": "our DFT code", "qualified_as": {"magnetic order": "undecided"}, "values": {"magnetic order": "antiferromagnetic", "spin moment of Fe": 3.28}, "volume_above_measured_percent": -1.8, "vCPU_hours": 1.5, "longest_run": "Our DFT code, PBE+D3 relaxation (40 atoms, 126 k-points, spin-polarised, 8 steps): 2.5 min on 16 vCPUs (Intel Xeon)"}, {"method": "rev-vdW-DF2", "program": "VASP 6.6.1", "qualified_as": {"magnetic order": "undecided"}, "values": {"magnetic order": "antiferromagnetic", "spin moment of Fe": 3.24}, "volume_above_measured_percent": -2.6}, {"method": "revPBE+D3", "program": "our DFT code", "qualified_as": {"magnetic order": "undecided"}, "values": {"magnetic order": "antiferromagnetic", "spin moment of Fe": 3.35}, "volume_above_measured_percent": -0.8, "vCPU_hours": 1.5, "longest_run": "Our DFT code, revPBE+D3 relaxation (40 atoms, 126 k-points, spin-polarised, 8 steps): 1.7 min on 16 vCPUs (Intel Xeon)"}, {"method": "rVV10", "program": "VASP 6.6.1", "qualified_as": {"magnetic order": "undecided"}, "values": {"magnetic order": "antiferromagnetic", "spin moment of Fe": 3.25}, "volume_above_measured_percent": 0.7}, {"method": "vdW-DF-cx", "program": "VASP 6.6.1", "qualified_as": {"magnetic order": "undecided"}, "values": {"magnetic order": "antiferromagnetic", "spin moment of Fe": 3.23}, "volume_above_measured_percent": -3.8}, {"method": "vdW-DF2", "program": "VASP 6.6.1", "qualified_as": {"magnetic order": "undecided"}, "values": {"magnetic order": "antiferromagnetic", "spin moment of Fe": 3.33}, "volume_above_measured_percent": 5.6}, {"method": "vdW-DF3-opt2", "program": "VASP 6.6.1", "qualified_as": {"magnetic order": "undecided"}, "values": {"magnetic order": "antiferromagnetic", "spin moment of Fe": 3.21}, "volume_above_measured_percent": -3.2}], "meta-GGAs": [{"method": "LAK", "program": "VASP 6.6.1", "values": {"magnetic order": "antiferromagnetic", "spin moment of Fe": 3.83}, "volume_above_measured_percent": 2.0}, {"method": "MS2", "program": "VASP 6.6.1", "qualified_as": {"magnetic order": "undecided"}, "caution": "Some of these results are doubtful; see the notes after them.", "values": {"magnetic order": "ferromagnetic", "spin moment of Fe": 0.86}, "volume_above_measured_percent": -12.6, "notes_on_the_results": {"notes": ["By our own fit to the orders' energies, the Fe–Fe pairs at 2.24 Å favour opposed spins, yet this order has them parallel. So a non-collinear order, which this search leaves out, may be lower."]}}, {"method": "revTPSS", "program": "VASP 6.6.1", "values": {"magnetic order": "antiferromagnetic", "spin moment of Fe": 3.46}, "volume_above_measured_percent": -1.1}, {"method": "r²SCAN", "program": "our DFT code", "values": {"magnetic order": "antiferromagnetic", "spin moment of Fe": 3.7}, "volume_above_measured_percent": -1.0, "vCPU_hours": 0.31, "longest_run": "Our DFT code, r²SCAN relaxation (10 atoms, 6×6×6 k-mesh, spin-polarised, 6 steps): 24 s on 4 vCPUs (AMD EPYC)"}, {"method": "r²SCAN", "program": "VASP 6.6.1", "values": {"magnetic order": "antiferromagnetic", "spin moment of Fe": 3.7}, "volume_above_measured_percent": -1.2}, {"method": "r²SCAN+D3", "program": "our DFT code", "values": {"magnetic order": "antiferromagnetic", "spin moment of Fe": 3.69}, "volume_above_measured_percent": -1.6, "vCPU_hours": 0.39, "longest_run": "Our DFT code, r²SCAN+D3 single point (10 atoms, 8×8×8 k-mesh, spin-polarised): 24 s on 4 vCPUs (Intel Xeon)"}, {"method": "r²SCAN+D4", "program": "our DFT code", "values": {"magnetic order": "antiferromagnetic", "spin moment of Fe": 3.69}, "volume_above_measured_percent": -1.7, "vCPU_hours": 0.37, "longest_run": "Our DFT code, r²SCAN+D4 single point (10 atoms, 8×8×8 k-mesh, spin-polarised): 24 s on 4 vCPUs (Intel Xeon)"}, {"method": "r²SCAN+rVV10", "program": "our DFT code", "values": {"magnetic order": "antiferromagnetic", "spin moment of Fe": 3.69}, "volume_above_measured_percent": -1.8, "vCPU_hours": 0.51, "longest_run": "Our DFT code, r²SCAN+rVV10 single point (10 atoms, 432 k-points, spin-polarised): 19 s on 4 vCPUs (Intel Xeon)"}], "functionals with a Hubbard U": [{"method": "PBE+U", "program": "our DFT code", "values": {"magnetic order": "antiferromagnetic", "spin moment of Fe": 3.78}, "volume_above_measured_percent": 3.9, "vCPU_hours": 0.31, "longest_run": "Our DFT code, PBE+U relaxation (10 atoms, 6×6×6 k-mesh, spin-polarised, 6 steps): 20 s on 4 vCPUs (Intel Xeon)"}, {"method": "r²SCAN+U", "program": "our DFT code", "values": {"magnetic order": "antiferromagnetic", "spin moment of Fe": 3.89}, "volume_above_measured_percent": 0.8, "vCPU_hours": 0.26, "longest_run": "Our DFT code, r²SCAN+U single point with band energies (10 atoms, 432 k-points, bands at 94 k-points, spin-polarised): 25 s on 4 vCPUs (Intel Xeon 6975P-C)"}], "hybrid functionals": [{"method": "B3LYP", "program": "our DFT code", "values": {"magnetic order": "antiferromagnetic", "spin moment of Fe": 3.85}, "volume_above_measured_percent": 2.2, "vCPU_hours": 1.5, "longest_run": "Our DFT code, B3LYP relaxation (10 atoms, 4×4×4 k-mesh, spin-polarised, 5 steps): 63 s on 16 vCPUs (Intel Xeon)"}, {"method": "HSE06", "program": "our DFT code", "values": {"magnetic order": "antiferromagnetic", "spin moment of Fe": 3.93}, "volume_above_measured_percent": -0.3, "vCPU_hours": 1.3, "longest_run": "Our DFT code, HSE06 relaxation (10 atoms, 4×4×4 k-mesh, spin-polarised, 5 steps): 56 s on 16 vCPUs (AMD EPYC)"}, {"method": "HSE06+D3", "program": "our DFT code", "values": {"magnetic order": "antiferromagnetic", "spin moment of Fe": 3.92}, "volume_above_measured_percent": -1.6, "vCPU_hours": 1.7, "longest_run": "Our DFT code, HSE06+D3 single point (10 atoms, 4×4×4 k-mesh, spin-polarised): 82 s on 16 vCPUs (Intel Xeon)"}, {"method": "HSEsol", "program": "our DFT code", "values": {"magnetic order": "antiferromagnetic", "spin moment of Fe": 3.89}, "volume_above_measured_percent": -2.8, "vCPU_hours": 2.5, "longest_run": "Our DFT code, HSEsol relaxation (10 atoms, 4×4×4 k-mesh, spin-polarised, 6 steps): 3.3 min on 16 vCPUs (AMD EPYC)"}, {"method": "PBE0", "program": "our DFT code", "values": {"magnetic order": "antiferromagnetic", "spin moment of Fe": 3.93}, "volume_above_measured_percent": -0.3, "vCPU_hours": 1.3, "longest_run": "Our DFT code, PBE0 single point (10 atoms, 4×4×4 k-mesh, spin-polarised): 46 s on 16 vCPUs (Intel Xeon)"}, {"method": "r²SCAN0", "program": "our DFT code", "values": {"magnetic order": "antiferromagnetic", "spin moment of Fe": 4.02}, "volume_above_measured_percent": -1.4, "vCPU_hours": 1.5, "longest_run": "Our DFT code, r²SCAN0 relaxation (10 atoms, 4×4×4 k-mesh, spin-polarised, 5 steps): 82 s on 16 vCPUs (Intel Xeon)"}, {"method": "r²SCANh", "program": "our DFT code", "values": {"magnetic order": "antiferromagnetic", "spin moment of Fe": 3.87}, "volume_above_measured_percent": -1.0, "vCPU_hours": 1.1, "longest_run": "Our DFT code, r²SCANh relaxation (10 atoms, 4×4×4 k-mesh, spin-polarised, 5 steps): 41 s on 16 vCPUs (Intel Xeon)"}]}, "without_a_value": [{"methods": ["SCAN in VASP"], "why": "Our set-up doesn't run it."}, {"methods": ["OFR2 in VASP"], "why": "Our set-up doesn't run it."}]}